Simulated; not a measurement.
{"formula": "Ca3Al2Si3O12", "space_group": "Ia-3d", "property": "thermal expansion", "units": {"linear thermal expansion": "10⁻⁶/K"}, "notes": ["The starting structure is a measured one from the Crystallography Open Database, with 80 atoms in the primitive cell.", "A method without structure_from relaxed the crystal itself. Its time sums all of its runs on this crystal, with any search of magnetic orders. A method with structure_from starts from that ground state, whose runs its time leaves out, and so does one with relaxed_again_from, which then relaxes the crystal by its own method. Runs on elements and free atoms, which many crystals share, are mostly left out too. Machines differ, so like runs' times can differ severalfold. K-points are counted before symmetry."], "notes_on_several_methods": [{"methods": "all", "note": "This first-order formula was chosen here over the full quasi-harmonic one because it matched measured expansions better, and this crystal may have been among those compared."}], "measured": [{"quantity": "linear thermal expansion", "value": 6.93, "conditions": "at 298 K, by x-ray diffraction, on a single crystal", "source": "Milani et al., American Mineralogist, 2017"}], "calculated": {"learned potentials": [{"method": "PET-MAD, quasi-harmonic to first order, on a structure that the potential relaxed and DFT didn't, at 300 K", "program": "the learned potential PET-MAD", "relaxed_again_from": "r²SCAN", "calculation": "quasi-harmonic phonons in a learned potential", "values": {"linear thermal expansion": 7.29}, "minus_measured": {"linear thermal expansion": 0.36}, "vCPU_hours": 0.93, "longest_run": "The learned potential PET-MAD, relaxation, and quasi-harmonic phonons in supercells (80-atom unit cell): 3.4 min on 16 vCPUs (AMD EPYC)"}, {"method": "PET-OMAD, quasi-harmonic to first order, on a structure that the potential relaxed and DFT didn't, at 300 K", "program": "the learned potential PET-OMAD", "relaxed_again_from": "r²SCAN", "calculation": "quasi-harmonic phonons in a learned potential", "values": {"linear thermal expansion": 7.66}, "minus_measured": {"linear thermal expansion": 0.73}, "vCPU_hours": 0.6, "longest_run": "The learned potential PET-OMAD, relaxation, and quasi-harmonic phonons in supercells (80-atom unit cell): 2.2 min on 16 vCPUs (Intel Xeon)"}, {"method": "PET-OMat, quasi-harmonic to first order, on a structure that the potential relaxed and DFT didn't, at 300 K", "program": "the learned potential PET-OMat", "relaxed_again_from": "r²SCAN", "calculation": "quasi-harmonic phonons in a learned potential", "values": {"linear thermal expansion": 7.65}, "minus_measured": {"linear thermal expansion": 0.72}, "vCPU_hours": 0.54, "longest_run": "The learned potential PET-OMat, relaxation, and quasi-harmonic phonons in supercells (80-atom unit cell): 1.9 min on 16 vCPUs (Intel Xeon)"}], "GGAs": [{"method": "PBEsol, quasi-harmonic to first order, at 300 K, on the crystal relaxed again in that", "program": "The DFT code; the learned potential PET-OMAD; the learned potential PET-MAD; the learned potential PET-OMat", "relaxed_again_from": "r²SCAN", "calculation": "quasi-harmonic phonons", "notes": ["Learned potentials only chose its wavevectors and screened its stability."], "values": {"linear thermal expansion": 7.28}, "minus_measured": {"linear thermal expansion": 0.35}, "vCPU_hours": 4.7, "longest_run": "PBEsol single point (160 atoms, 8 k-points): 62 s on 16 vCPUs (Intel Xeon)"}], "meta-GGAs": [{"method": "r²SCAN, quasi-harmonic to first order, at 300 K", "program": "The DFT code; the learned potential PET-OMAD; the learned potential PET-MAD; the learned potential PET-OMat", "structure_from": "r²SCAN", "calculation": "quasi-harmonic phonons", "notes": ["Learned potentials only chose its wavevectors and screened its stability."], "values": {"linear thermal expansion": 6.73}, "minus_measured": {"linear thermal expansion": -0.2}, "vCPU_hours": 6.7, "longest_run": "r²SCAN single point (160 atoms, 8 k-points): 3.9 min on 16 vCPUs (Intel Xeon)"}]}}